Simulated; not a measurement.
{"formula": "Ti4O7", "space_group": "P-1", "property": "cell", "units": {"volume": "Å³ per atom", "a": "Å", "b": "Å", "c": "Å", "α": "degrees", "β": "degrees", "γ": "degrees"}, "notes": ["The measured volume is a single paper's, mostly at room temperature, and other papers' can differ from it by 1 or 2%.", "A calculated cell leaves out zero-point and thermal expansion, unless its method names them.", "The starting structure is a measured one from the Crystallography Open Database, with 22 atoms in the primitive cell.", "The ground states with a U are in r²SCAN+U (U = 1.4 eV on Ti).", "Each ground state has the lowest of a few collinear magnetic orders, which needn't be the real crystal's.", "The measured cell has been carried to the calculated one's setting, which needn't be its paper's.", "A method without structure_from relaxed the crystal itself. Its time sums all of its runs on this crystal, with any search of magnetic orders. A method with structure_from starts from that ground state, whose runs its time leaves out, and so does one with relaxed_again_from, which then relaxes the crystal by its own method. Runs on elements and free atoms, which many crystals share, are mostly left out too. Machines differ, so like runs' times can differ severalfold. K-points are counted before symmetry."], "notes_on_several_methods": [{"methods": ["AM05", "BLYP", "PBE", "PBEsol", "revPBE", "RPBE", "BEEF-vdW", "optB86b-vdW", "optB88-vdW", "PBE+D3", "rev-vdW-DF2", "revPBE+D3", "rVV10", "vdW-DF-cx", "vdW-DF2", "vdW-DF3-opt2", "LAK", "revTPSS", "r²SCAN in our DFT code", "r²SCAN+D3", "r²SCAN+D4", "r²SCAN+rVV10"], "note": "The ground state's runs didn't search the filling of the open d or f shell, so a state of lower energy, perhaps with a gap, may have been missed."}], "measured": [{"quantity": "volume", "value": 10.57, "conditions": "at an unlisted temperature", "source": "Hodeau and Marezio, Journal of Solid State Chemistry, 1979; COD 1008049"}, {"quantity": "a", "value": 5.594, "conditions": "at an unlisted temperature", "source": "Hodeau and Marezio, Journal of Solid State Chemistry, 1979; COD 1008049"}, {"quantity": "b", "value": 6.913, "conditions": "at an unlisted temperature", "source": "Hodeau and Marezio, Journal of Solid State Chemistry, 1979; COD 1008049"}, {"quantity": "c", "value": 7.13, "conditions": "at an unlisted temperature", "source": "Hodeau and Marezio, Journal of Solid State Chemistry, 1979; COD 1008049"}, {"quantity": "α", "value": 64.09, "conditions": "at an unlisted temperature", "source": "Hodeau and Marezio, Journal of Solid State Chemistry, 1979; COD 1008049"}, {"quantity": "β", "value": 70.98, "conditions": "at an unlisted temperature", "source": "Hodeau and Marezio, Journal of Solid State Chemistry, 1979; COD 1008049"}, {"quantity": "γ", "value": 75.32, "conditions": "at an unlisted temperature", "source": "Hodeau and Marezio, Journal of Solid State Chemistry, 1979; COD 1008049"}], "calculated": {"learned potentials": [{"method": "MACE-MPA-0 (a learned potential that was trained on PBE), at its own relaxed structure and not DFT's", "program": "UPET 0.3.1; MACE 0.3.16; ASE 3.30", "calculation": "a look by learned potentials", "values": {"volume": 10.81}, "minus_measured": {"volume": 0.24}, "vCPU_hours": 1.0, "longest_run": "The learned potentials MACE-MPA-0, PET-MAD, PET-OMat and PET-OMATPES, relaxation in each (44 atoms): 66 s on 4 vCPUs (AMD EPYC)", "time_is_shared_with": ["PET-OMATPES", "PET-OMat"]}, {"method": "PET-OMat (a learned potential that was trained on PBE), at its own relaxed structure and not DFT's", "program": "UPET 0.3.1; MACE 0.3.16; ASE 3.30", "calculation": "a look by learned potentials", "values": {"volume": 10.82}, "minus_measured": {"volume": 0.25}, "vCPU_hours": 1.0, "longest_run": "The learned potentials MACE-MPA-0, PET-MAD, PET-OMat and PET-OMATPES, relaxation in each (44 atoms): 66 s on 4 vCPUs (AMD EPYC)", "time_is_shared_with": ["PET-OMATPES", "MACE-MPA-0"]}, {"method": "PET-OMATPES (a learned potential that was trained on r²SCAN), at its own relaxed structure and not DFT's", "program": "UPET 0.3.1; MACE 0.3.16; ASE 3.30", "calculation": "a look by learned potentials", "values": {"volume": 10.58}, "minus_measured": {"volume": 0.01}, "vCPU_hours": 1.0, "longest_run": "The learned potentials MACE-MPA-0, PET-MAD, PET-OMat and PET-OMATPES, relaxation in each (44 atoms): 66 s on 4 vCPUs (AMD EPYC)", "time_is_shared_with": ["PET-OMat", "MACE-MPA-0"]}], "the local density approximation": [{"method": "LDA", "program": "our DFT code", "values": {"volume": 10.08, "a": 5.507, "b": 6.773, "c": 7.045, "α": 64.06, "β": 71.27, "γ": 75.43}, "minus_measured": {"volume": -0.49, "a": -0.087, "b": -0.14, "c": -0.085, "α": -0.03, "β": 0.29, "γ": 0.11}, "volume_above_measured_percent": -4.6, "magnetic_order": "none", "vCPU_hours": 4.1, "longest_run": "Our DFT code, LDA relaxation (22 atoms, 175 k-points, 7 steps): 2.0 min on 16 vCPUs (AMD EPYC)"}], "GGAs": [{"method": "AM05", "program": "VASP 6.6.1", "values": {"volume": 10.4, "a": 5.565, "b": 6.862, "c": 7.109, "α": 64.06, "β": 71.04, "γ": 75.17}, "minus_measured": {"volume": -0.17, "a": -0.029, "b": -0.051, "c": -0.021, "α": -0.03, "β": 0.06, "γ": -0.15}, "volume_above_measured_percent": -1.6, "magnetic_order": "ferromagnetic, undecided"}, {"method": "BLYP", "program": "our DFT code", "values": {"volume": 11.05, "a": 5.683, "b": 7.014, "c": 7.225, "α": 64.27, "β": 71.09, "γ": 75.06}, "minus_measured": {"volume": 0.48, "a": 0.089, "b": 0.101, "c": 0.095, "α": 0.18, "β": 0.11, "γ": -0.26}, "volume_above_measured_percent": 4.6, "magnetic_order": "ferromagnetic, undecided", "vCPU_hours": 9.2, "longest_run": "Our DFT code, BLYP relaxation (22 atoms, 175 k-points, spin-polarised, 10 steps): 3.8 min on 16 vCPUs (AMD EPYC)"}, {"method": "PBE", "program": "VASP 6.6.1", "values": {"volume": 10.74, "a": 5.625, "b": 6.947, "c": 7.17, "α": 64.19, "β": 71.05, "γ": 75.07}, "minus_measured": {"volume": 0.17, "a": 0.031, "b": 0.034, "c": 0.04, "α": 0.1, "β": 0.07, "γ": -0.25}, "volume_above_measured_percent": 1.7, "magnetic_order": "ferromagnetic, undecided"}, {"method": "PBE", "program": "our DFT code", "values": {"volume": 10.75, "a": 5.626, "b": 6.948, "c": 7.168, "α": 64.21, "β": 71.06, "γ": 75.06}, "minus_measured": {"volume": 0.18, "a": 0.032, "b": 0.035, "c": 0.038, "α": 0.12, "β": 0.08, "γ": -0.26}, "volume_above_measured_percent": 1.7, "magnetic_order": "ferromagnetic, undecided", "vCPU_hours": 11, "longest_run": "Our DFT code, PBE relaxation (22 atoms, 175 k-points, spin-polarised, 8 steps): 4.7 min on 16 vCPUs (Intel Xeon)"}, {"method": "PBEsol", "program": "our DFT code", "values": {"volume": 10.38, "a": 5.559, "b": 6.863, "c": 7.096, "α": 64.12, "β": 71.15, "γ": 75.18}, "minus_measured": {"volume": -0.19, "a": -0.035, "b": -0.05, "c": -0.034, "α": 0.03, "β": 0.17, "γ": -0.14}, "volume_above_measured_percent": -1.8, "magnetic_order": "ferromagnetic, undecided", "vCPU_hours": 14, "longest_run": "Our DFT code, PBEsol single point (44 atoms, 224 k-points, spin-polarised): 6.9 min on 16 vCPUs (Intel Xeon)"}, {"method": "PBEsol", "program": "VASP 6.6.1", "values": {"volume": 10.38, "a": 5.559, "b": 6.862, "c": 7.096, "α": 64.11, "β": 71.15, "γ": 75.18}, "minus_measured": {"volume": -0.19, "a": -0.035, "b": -0.051, "c": -0.034, "α": 0.02, "β": 0.17, "γ": -0.14}, "volume_above_measured_percent": -1.8, "magnetic_order": "ferromagnetic, undecided"}, {"method": "revPBE", "program": "our DFT code", "values": {"volume": 10.96, "a": 5.662, "b": 7.001, "c": 7.216, "α": 64.19, "β": 70.98, "γ": 74.96}, "minus_measured": {"volume": 0.39, "a": 0.068, "b": 0.088, "c": 0.086, "α": 0.1, "β": 0.0, "γ": -0.36}, "volume_above_measured_percent": 3.7, "magnetic_order": "antiferromagnetic, undecided", "vCPU_hours": 17, "longest_run": "Our DFT code, revPBE relaxation (22 atoms, 175 k-points, spin-polarised, 10 steps): 10 min on 16 vCPUs (Intel Xeon)"}, {"method": "RPBE", "program": "our DFT code", "values": {"volume": 11.04, "a": 5.676, "b": 7.021, "c": 7.233, "α": 64.18, "β": 70.95, "γ": 74.9}, "minus_measured": {"volume": 0.47, "a": 0.082, "b": 0.108, "c": 0.103, "α": 0.09, "β": -0.03, "γ": -0.42}, "volume_above_measured_percent": 4.5, "magnetic_order": "antiferromagnetic", "vCPU_hours": 17, "longest_run": "Our DFT code, RPBE relaxation (22 atoms, 175 k-points, spin-polarised, 10 steps): 11 min on 16 vCPUs (Intel Xeon)"}], "GGAs with dispersion forces": [{"method": "BEEF-vdW", "program": "VASP 6.6.1", "values": {"volume": 10.87, "a": 5.645, "b": 6.984, "c": 7.182, "α": 64.23, "β": 71.18, "γ": 75.03}, "minus_measured": {"volume": 0.3, "a": 0.051, "b": 0.071, "c": 0.052, "α": 0.14, "β": 0.2, "γ": -0.29}, "volume_above_measured_percent": 2.8, "magnetic_order": "antiferromagnetic, undecided"}, {"method": "optB86b-vdW", "program": "VASP 6.6.1", "values": {"volume": 10.53, "a": 5.582, "b": 6.893, "c": 7.123, "α": 64.22, "β": 71.29, "γ": 75.3}, "minus_measured": {"volume": -0.04, "a": -0.012, "b": -0.02, "c": -0.007, "α": 0.13, "β": 0.31, "γ": -0.02}, "volume_above_measured_percent": -0.4, "magnetic_order": "ferromagnetic"}, {"method": "optB88-vdW", "program": "VASP 6.6.1", "values": {"volume": 10.63, "a": 5.601, "b": 6.916, "c": 7.14, "α": 64.26, "β": 71.31, "γ": 75.31}, "minus_measured": {"volume": 0.06, "a": 0.007, "b": 0.003, "c": 0.01, "α": 0.17, "β": 0.33, "γ": -0.01}, "volume_above_measured_percent": 0.6, "magnetic_order": "ferromagnetic, undecided"}, {"method": "PBE+D3", "program": "our DFT code", "values": {"volume": 10.51, "a": 5.578, "b": 6.893, "c": 7.115, "α": 64.28, "β": 71.3, "γ": 75.24}, "minus_measured": {"volume": -0.06, "a": -0.016, "b": -0.02, "c": -0.015, "α": 0.19, "β": 0.32, "γ": -0.08}, "volume_above_measured_percent": -0.5, "magnetic_order": "ferromagnetic, undecided", "vCPU_hours": 30, "longest_run": "Our DFT code, PBE+D3 relaxation (44 atoms, 252 k-points, spin-polarised, 2 steps): 31 min on 32 vCPUs (AMD EPYC)"}, {"method": "rev-vdW-DF2", "program": "VASP 6.6.1", "values": {"volume": 10.55, "a": 5.587, "b": 6.898, "c": 7.127, "α": 64.23, "β": 71.29, "γ": 75.29}, "minus_measured": {"volume": -0.02, "a": -0.007, "b": -0.015, "c": -0.003, "α": 0.14, "β": 0.31, "γ": -0.03}, "volume_above_measured_percent": -0.1, "magnetic_order": "ferromagnetic"}, {"method": "revPBE+D3", "program": "our DFT code", "values": {"volume": 10.48, "a": 5.565, "b": 6.88, "c": 7.107, "α": 64.39, "β": 71.45, "γ": 75.36}, "minus_measured": {"volume": -0.09, "a": -0.029, "b": -0.033, "c": -0.023, "α": 0.3, "β": 0.47, "γ": 0.04}, "volume_above_measured_percent": -0.8, "magnetic_order": "ferromagnetic, undecided", "vCPU_hours": 24, "longest_run": "Our DFT code, revPBE+D3 relaxation (44 atoms, 252 k-points, spin-polarised, 6 steps): 29 min on 16 vCPUs (Intel Xeon)"}, {"method": "rVV10", "program": "VASP 6.6.1", "values": {"volume": 10.84, "a": 5.638, "b": 6.963, "c": 7.176, "α": 64.33, "β": 71.4, "γ": 75.34}, "minus_measured": {"volume": 0.27, "a": 0.044, "b": 0.05, "c": 0.046, "α": 0.24, "β": 0.42, "γ": 0.02}, "volume_above_measured_percent": 2.6, "magnetic_order": "ferromagnetic, undecided"}, {"method": "vdW-DF-cx", "program": "VASP 6.6.1", "values": {"volume": 10.44, "a": 5.565, "b": 6.871, "c": 7.107, "α": 64.18, "β": 71.29, "γ": 75.31}, "minus_measured": {"volume": -0.13, "a": -0.029, "b": -0.042, "c": -0.023, "α": 0.09, "β": 0.31, "γ": -0.01}, "volume_above_measured_percent": -1.2, "magnetic_order": "ferromagnetic, undecided"}, {"method": "vdW-DF2", "program": "VASP 6.6.1", "values": {"volume": 11.23, "a": 5.709, "b": 7.048, "c": 7.251, "α": 64.37, "β": 71.37, "γ": 75.32}, "minus_measured": {"volume": 0.66, "a": 0.115, "b": 0.135, "c": 0.121, "α": 0.28, "β": 0.39, "γ": 0.0}, "volume_above_measured_percent": 6.2, "magnetic_order": "ferromagnetic"}, {"method": "vdW-DF3-opt2", "program": "VASP 6.6.1", "values": {"volume": 10.51, "a": 5.579, "b": 6.888, "c": 7.118, "α": 64.21, "β": 71.31, "γ": 75.32}, "minus_measured": {"volume": -0.06, "a": -0.015, "b": -0.025, "c": -0.012, "α": 0.12, "β": 0.33, "γ": 0.0}, "volume_above_measured_percent": -0.5, "magnetic_order": "ferromagnetic, undecided"}], "meta-GGAs": [{"method": "LAK", "program": "VASP 6.6.1", "values": {"volume": 10.82, "a": 5.647, "b": 6.981, "c": 7.162, "α": 64.14, "β": 71.09, "γ": 74.87}, "minus_measured": {"volume": 0.25, "a": 0.053, "b": 0.068, "c": 0.032, "α": 0.05, "β": 0.11, "γ": -0.45}, "volume_above_measured_percent": 2.4, "magnetic_order": "ferromagnetic, undecided"}, {"method": "MS2", "program": "VASP 6.6.1", "values": {"volume": 10.57, "a": 5.622, "b": 6.888, "c": 7.169, "α": 63.55, "β": 70.64, "γ": 75.03}, "minus_measured": {"volume": 0.0, "a": 0.028, "b": -0.025, "c": 0.039, "α": -0.54, "β": -0.34, "γ": -0.29}, "volume_above_measured_percent": 0.0, "magnetic_order": "antiferromagnetic"}, {"method": "revTPSS", "program": "VASP 6.6.1", "values": {"volume": 10.59, "a": 5.594, "b": 6.912, "c": 7.137, "α": 64.18, "β": 71.14, "γ": 75.16}, "minus_measured": {"volume": 0.02, "a": 0.0, "b": -0.001, "c": 0.007, "α": 0.09, "β": 0.16, "γ": -0.16}, "volume_above_measured_percent": 0.2, "magnetic_order": "ferromagnetic, undecided"}, {"method": "r²SCAN", "program": "our DFT code", "values": {"volume": 10.55, "a": 5.593, "b": 6.924, "c": 7.112, "α": 64.17, "β": 71.09, "γ": 74.89}, "minus_measured": {"volume": -0.02, "a": -0.001, "b": 0.011, "c": -0.018, "α": 0.08, "β": 0.11, "γ": -0.43}, "volume_above_measured_percent": -0.1, "magnetic_order": "antiferromagnetic", "vCPU_hours": 26, "longest_run": "Our DFT code, r²SCAN single point with band energies (44 atoms, 216 k-points, bands at 274 k-points, spin-polarised): 8.7 min on 16 vCPUs (Intel Xeon)"}, {"method": "r²SCAN", "program": "VASP 6.6.1", "values": {"volume": 10.55, "a": 5.617, "b": 6.885, "c": 7.16, "α": 63.62, "β": 70.73, "γ": 75.08}, "minus_measured": {"volume": -0.02, "a": 0.023, "b": -0.028, "c": 0.03, "α": -0.47, "β": -0.25, "γ": -0.24}, "volume_above_measured_percent": -0.1, "magnetic_order": "antiferromagnetic"}, {"method": "r²SCAN+D3", "program": "our DFT code", "values": {"volume": 10.45, "a": 5.573, "b": 6.897, "c": 7.089, "α": 64.2, "β": 71.18, "γ": 74.97}, "minus_measured": {"volume": -0.12, "a": -0.021, "b": -0.016, "c": -0.041, "α": 0.11, "β": 0.2, "γ": -0.35}, "volume_above_measured_percent": -1.1, "magnetic_order": "antiferromagnetic", "vCPU_hours": 40, "longest_run": "Our DFT code, r²SCAN+D3 relaxation (44 atoms, 224 k-points, spin-polarised, 6 steps): 24 min on 16 vCPUs (Intel Xeon)"}, {"method": "r²SCAN+D4", "program": "our DFT code", "values": {"volume": 10.47, "a": 5.579, "b": 6.904, "c": 7.092, "α": 64.19, "β": 71.15, "γ": 74.94}, "minus_measured": {"volume": -0.1, "a": -0.015, "b": -0.009, "c": -0.038, "α": 0.1, "β": 0.17, "γ": -0.38}, "volume_above_measured_percent": -0.9, "magnetic_order": "antiferromagnetic", "vCPU_hours": 36, "longest_run": "Our DFT code, r²SCAN+D4 relaxation (44 atoms, 90 k-points, spin-polarised, 8 steps): 23 min on 16 vCPUs (Intel Xeon)"}, {"method": "r²SCAN+rVV10", "program": "our DFT code", "values": {"volume": 10.47, "a": 5.576, "b": 6.902, "c": 7.093, "α": 64.21, "β": 71.2, "γ": 74.99}, "minus_measured": {"volume": -0.1, "a": -0.018, "b": -0.011, "c": -0.037, "α": 0.12, "β": 0.22, "γ": -0.33}, "volume_above_measured_percent": -0.9, "magnetic_order": "antiferromagnetic", "vCPU_hours": 40, "longest_run": "Our DFT code, r²SCAN+rVV10 relaxation (44 atoms, 256 k-points, spin-polarised, 6 steps): 22 min on 16 vCPUs (Intel Xeon)"}, {"method": "SCAN", "program": "VASP 6.6.1", "values": {"volume": 10.5, "a": 5.607, "b": 6.875, "c": 7.147, "α": 63.61, "β": 70.74, "γ": 75.09}, "minus_measured": {"volume": -0.07, "a": 0.013, "b": -0.038, "c": 0.017, "α": -0.48, "β": -0.24, "γ": -0.23}, "volume_above_measured_percent": -0.6, "magnetic_order": "antiferromagnetic"}], "functionals with a Hubbard U": [{"method": "r²SCAN+U", "program": "our DFT code", "values": {"volume": 10.74}, "minus_measured": {"volume": 0.17}, "volume_above_measured_percent": 1.7, "magnetic_order": "antiferromagnetic", "vCPU_hours": 38, "H100_GPU_hours": 0.014, "longest_run": "Our DFT code, r²SCAN+U relaxation (22 atoms, 175 k-points, spin-polarised, 15 steps): 23 min on 16 vCPUs (AMD EPYC)", "notes_on_the_results": {"notes": ["Its relaxed structure has space group P1."]}}], "hybrid functionals": [{"method": "B3LYP", "program": "our DFT code", "values": {"volume": 10.91, "a": 5.69, "b": 6.99, "c": 7.183, "α": 63.62, "β": 71.03, "γ": 75.46}, "minus_measured": {"volume": 0.34, "a": 0.096, "b": 0.077, "c": 0.053, "α": -0.47, "β": 0.05, "γ": 0.14}, "volume_above_measured_percent": 3.3, "magnetic_order": "ferrimagnetic, undecided", "vCPU_hours": 509, "longest_run": "Our DFT code, B3LYP relaxation (44 atoms, 12 k-points, spin-polarised, 15 steps): 5.1 h on 16 vCPUs (Intel Xeon)"}, {"method": "HSE06", "program": "our DFT code", "values": {"volume": 10.65, "a": 5.647, "b": 6.936, "c": 7.12, "α": 63.57, "β": 71.04, "γ": 75.5}, "minus_measured": {"volume": 0.08, "a": 0.053, "b": 0.023, "c": -0.01, "α": -0.52, "β": 0.06, "γ": 0.18}, "volume_above_measured_percent": 0.8, "magnetic_order": "ferrimagnetic, undecided", "vCPU_hours": 471, "longest_run": "Our DFT code, HSE06 relaxation (44 atoms, 12 k-points, spin-polarised, 15 steps): 4.9 h on 16 vCPUs (Intel Xeon)"}, {"method": "HSE06+D3", "program": "our DFT code", "values": {"volume": 10.38, "a": 5.597, "b": 6.873, "c": 7.057, "α": 63.68, "β": 71.16, "γ": 75.51}, "minus_measured": {"volume": -0.19, "a": 0.003, "b": -0.04, "c": -0.073, "α": -0.41, "β": 0.18, "γ": 0.19}, "volume_above_measured_percent": -1.7, "magnetic_order": "ferrimagnetic, undecided", "vCPU_hours": 427, "longest_run": "Our DFT code, HSE06+D3 relaxation (44 atoms, 12 k-points, spin-polarised, 14 steps): 3.0 h on 16 vCPUs (Intel Xeon)"}, {"method": "HSEsol", "program": "our DFT code", "values": {"volume": 10.38, "a": 5.598, "b": 6.876, "c": 7.066, "α": 63.66, "β": 70.9, "γ": 75.23}, "minus_measured": {"volume": -0.19, "a": 0.004, "b": -0.037, "c": -0.064, "α": -0.43, "β": -0.08, "γ": -0.09}, "volume_above_measured_percent": -1.7, "magnetic_order": "ferrimagnetic, undecided", "vCPU_hours": 384, "longest_run": "Our DFT code, HSEsol relaxation (44 atoms, 12 k-points, spin-polarised, 13 steps): 3.2 h on 16 vCPUs (Intel Xeon)"}, {"method": "PBE0", "program": "our DFT code", "values": {"volume": 10.65, "a": 5.648, "b": 6.937, "c": 7.118, "α": 63.56, "β": 71.07, "γ": 75.54}, "minus_measured": {"volume": 0.08, "a": 0.054, "b": 0.024, "c": -0.012, "α": -0.53, "β": 0.09, "γ": 0.22}, "volume_above_measured_percent": 0.8, "magnetic_order": "ferrimagnetic", "vCPU_hours": 437, "longest_run": "Our DFT code, PBE0 relaxation (44 atoms, 12 k-points, spin-polarised, 16 steps): 3.9 h on 16 vCPUs (Intel Xeon)"}, {"method": "r²SCAN0", "program": "our DFT code", "values": {"volume": 10.57, "a": 5.633, "b": 6.925, "c": 7.08, "α": 63.46, "β": 71.34, "γ": 75.84}, "minus_measured": {"volume": 0.0, "a": 0.039, "b": 0.012, "c": -0.05, "α": -0.63, "β": 0.36, "γ": 0.52}, "volume_above_measured_percent": 0.0, "magnetic_order": "ferrimagnetic", "vCPU_hours": 452, "longest_run": "Our DFT code, r²SCAN0 relaxation (44 atoms, 12 k-points, spin-polarised, 12 steps): 4.1 h on 16 vCPUs (Intel Xeon)"}, {"method": "r²SCANh", "program": "our DFT code", "values": {"volume": 10.54, "a": 5.608, "b": 6.909, "c": 7.114, "α": 64.04, "β": 70.89, "γ": 74.75}, "minus_measured": {"volume": -0.03, "a": 0.014, "b": -0.004, "c": -0.016, "α": -0.05, "β": -0.09, "γ": -0.57}, "volume_above_measured_percent": -0.3, "magnetic_order": "antiferromagnetic", "vCPU_hours": 371, "longest_run": "Our DFT code, r²SCANh relaxation (44 atoms, 12 k-points, spin-polarised, 14 steps): 2.0 h on 16 vCPUs (AMD EPYC)"}]}, "without_a_value": [{"methods": ["r²SCAN-L in VASP"], "why": "Our set-up doesn't run it."}, {"methods": ["OFR2 in VASP"], "why": "Our set-up doesn't run it."}]}